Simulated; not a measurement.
{"formula": "Zr5Sn3", "space_group": "P6_3/mcm", "property": "formation and cohesive energy", "units": {"formation energy": "eV per atom", "cohesive energy": "eV per atom"}, "notes": ["A measured enthalpy of formation is usually for about 298 K, and from the elements in their standard states. It includes zero-point motion and the heat that the compound and its elements take up from 0 K, which a calculated formation energy leaves out.", "The starting structure is a calculated one from the Materials Project, with 16 atoms in the primitive cell.", "A method without structure_from relaxed the crystal itself. Its time sums all of its runs on this crystal, with any search of magnetic orders. A method with structure_from starts from that ground state, whose runs its time leaves out, and so does one with relaxed_again_from, which then relaxes the crystal by its own method. Runs on elements and free atoms, which many crystals share, are mostly left out too. Machines differ, so like runs' times can differ severalfold. K-points are counted before symmetry."], "notes_on_several_methods": [{"methods": ["r²SCAN", "r²SCAN+D3", "r²SCAN+D4", "r²SCAN, corrected for spin–orbit coupling"], "note": "Grey tin, the reference for Sn, really lies about 0.02 eV per atom below white tin, the metal (Mehl et al., arXiv:2010.07168), and r²SCAN makes that 0.13. So a metal's formation energy can be about 0.1 eV too high for each Sn atom, as our fit to measured intermetallics also finds, with a wide scatter. That changes its energy above competing phases only as far as elemental Sn is one of those competing phases."}], "measured": [{"quantity": "enthalpy of formation", "value": -0.738, "conditions": "taken here to be of the form with space group P6_3/mcm", "source": "quoted by Baykov et al., Scripta Materialia, 2006"}, {"quantity": "cohesive energy", "value": 5.79, "conditions": "as an enthalpy, which we made from the first enthalpy of formation above and the elements' measured enthalpies of atomisation at 298 K", "source": "for the elements, McBride et al., NASA Glenn Coefficients for Calculating Thermodynamic Properties of Individual Species, 2002; Cox et al., CODATA Key Values for Thermodynamics, 1989", "remark": "Vibrations, and the free atoms' spin–orbit coupling, usually put such a value below the cohesive energy that is calculated without them, most of all with light or with heavy elements."}], "calculated": {"learned potentials": [{"method": "MACE-MPA-0 (a learned potential that was trained on PBE), at its own relaxed structure and not DFT's", "program": "UPET 0.3.1; MACE 0.3.16; ASE 3.30", "values": {"formation energy": -0.57}, "minus_measured": {"formation energy": 0.168}, "vCPU_hours": 0.43, "longest_run": "The learned potentials MACE-MPA-0, PET-MAD, PET-OMat and PET-OMATPES, relaxation in each (6 atoms): 31 s on 4 vCPUs (Intel Xeon)", "time_is_shared_with": ["PET-MAD", "PET-OMATPES", "PET-OMat"]}, {"method": "PET-MAD (a learned potential that was trained on r²SCAN), at its own relaxed structure and not DFT's", "program": "UPET 0.3.1; MACE 0.3.16; ASE 3.30", "values": {"formation energy": -0.635}, "minus_measured": {"formation energy": 0.103}, "vCPU_hours": 0.43, "longest_run": "The learned potentials MACE-MPA-0, PET-MAD, PET-OMat and PET-OMATPES, relaxation in each (6 atoms): 31 s on 4 vCPUs (Intel Xeon)", "time_is_shared_with": ["PET-OMATPES", "PET-OMat", "MACE-MPA-0"]}, {"method": "PET-OMat (a learned potential that was trained on PBE), at its own relaxed structure and not DFT's", "program": "UPET 0.3.1; MACE 0.3.16; ASE 3.30", "values": {"formation energy": -0.574}, "minus_measured": {"formation energy": 0.164}, "vCPU_hours": 0.43, "longest_run": "The learned potentials MACE-MPA-0, PET-MAD, PET-OMat and PET-OMATPES, relaxation in each (6 atoms): 31 s on 4 vCPUs (Intel Xeon)", "time_is_shared_with": ["PET-MAD", "PET-OMATPES", "MACE-MPA-0"]}, {"method": "PET-OMATPES (a learned potential that was trained on r²SCAN), at its own relaxed structure and not DFT's", "program": "UPET 0.3.1; MACE 0.3.16; ASE 3.30", "values": {"formation energy": -0.633}, "minus_measured": {"formation energy": 0.105}, "vCPU_hours": 0.43, "longest_run": "The learned potentials MACE-MPA-0, PET-MAD, PET-OMat and PET-OMATPES, relaxation in each (6 atoms): 31 s on 4 vCPUs (Intel Xeon)", "time_is_shared_with": ["PET-MAD", "PET-OMat", "MACE-MPA-0"]}], "the local density approximation": [{"method": "LDA", "program": "our DFT code", "notes": ["Its PAW files were made for PBE, and in tests two programs' LDA formation energies typically differed by 0.01 eV per atom, and by 0.02 in oxides."], "values": {"formation energy": -0.637}, "minus_measured": {"formation energy": 0.101}, "vCPU_hours": 0.21, "longest_run": "Our DFT code, LDA single point (16 atoms, 324 k-points): 25 s on 4 vCPUs (Intel Xeon)"}], "GGAs": [{"method": "BLYP", "program": "our DFT code", "values": {"formation energy": -0.392}, "minus_measured": {"formation energy": 0.346}, "vCPU_hours": 0.52, "longest_run": "Our DFT code, BLYP single point (16 atoms, 96 k-points, spin-polarised, light settings): 37 s on 4 vCPUs (AMD EPYC)"}, {"method": "PBE", "program": "VASP 6.6.1", "values": {"formation energy": -0.568}, "minus_measured": {"formation energy": 0.17}}, {"method": "PBE", "program": "our DFT code", "values": {"formation energy": -0.566}, "minus_measured": {"formation energy": 0.172}, "vCPU_hours": 0.69, "longest_run": "Our DFT code, PBE single point (16 atoms, 96 k-points, spin-polarised, light settings): 50 s on 16 vCPUs (Intel Xeon)"}, {"method": "PBEsol", "program": "our DFT code", "values": {"formation energy": -0.634}, "minus_measured": {"formation energy": 0.104}, "vCPU_hours": 0.18, "longest_run": "Our DFT code, PBEsol single point (16 atoms, 150 k-points, spin-polarised, light settings): 21 s on 4 vCPUs (AMD EPYC)"}, {"method": "PBEsol", "program": "VASP 6.6.1", "values": {"formation energy": -0.635}, "minus_measured": {"formation energy": 0.103}}, {"method": "revPBE", "program": "our DFT code", "values": {"formation energy": -0.541}, "minus_measured": {"formation energy": 0.197}, "vCPU_hours": 0.75, "longest_run": "Our DFT code, revPBE single point (16 atoms, 96 k-points, spin-polarised, light settings): 86 s on 4 vCPUs (Intel Xeon)"}, {"method": "RPBE", "program": "our DFT code", "values": {"formation energy": -0.531}, "minus_measured": {"formation energy": 0.207}, "vCPU_hours": 0.71, "longest_run": "Our DFT code, RPBE single point (16 atoms, 96 k-points, spin-polarised, light settings): 69 s on 4 vCPUs (Intel Xeon)"}], "GGAs with dispersion forces": [{"method": "BEEF-vdW", "program": "VASP 6.6.1", "values": {"formation energy": -0.525}, "minus_measured": {"formation energy": 0.213}}, {"method": "optB86b-vdW", "program": "VASP 6.6.1", "values": {"formation energy": -0.6}, "minus_measured": {"formation energy": 0.138}}, {"method": "optB88-vdW", "program": "VASP 6.6.1", "values": {"formation energy": -0.551}, "minus_measured": {"formation energy": 0.187}}, {"method": "PBE+D3", "program": "our DFT code", "values": {"formation energy": -0.62}, "minus_measured": {"formation energy": 0.118}, "vCPU_hours": 0.22, "longest_run": "Our DFT code, PBE+D3 relaxation (16 atoms, 175 k-points, 5 steps): 21 s on 16 vCPUs (AMD EPYC)"}, {"method": "rev-vdW-DF2", "program": "VASP 6.6.1", "values": {"formation energy": -0.593}, "minus_measured": {"formation energy": 0.145}}, {"method": "revPBE+D3", "program": "our DFT code", "values": {"formation energy": -0.64}, "minus_measured": {"formation energy": 0.098}, "vCPU_hours": 0.3, "longest_run": "Our DFT code, revPBE+D3 single point (16 atoms, 150 k-points, spin-polarised, light settings): 45 s on 4 vCPUs (Intel Xeon)"}, {"method": "rVV10", "program": "VASP 6.6.1", "values": {"formation energy": -0.496}, "minus_measured": {"formation energy": 0.242}}, {"method": "vdW-DF-cx", "program": "VASP 6.6.1", "values": {"formation energy": -0.624}, "minus_measured": {"formation energy": 0.114}}, {"method": "vdW-DF2", "program": "VASP 6.6.1", "values": {"formation energy": -0.325}, "minus_measured": {"formation energy": 0.413}}, {"method": "vdW-DF3-opt2", "program": "VASP 6.6.1", "values": {"formation energy": -0.593}, "minus_measured": {"formation energy": 0.145}}, {"method": "BEEF-vdW, with its ensemble's spread", "program": "VASP 6.6.1", "relaxed_again_from": "r²SCAN", "uncertainty_of_the_calculation": {"formation energy": 0.14}, "values": {"formation energy": -0.525}, "minus_measured": {"formation energy": 0.213}}], "meta-GGAs": [{"method": "LAK", "program": "VASP 6.6.1", "values": {"formation energy": -0.548}, "minus_measured": {"formation energy": 0.19}}, {"method": "MS2", "program": "VASP 6.6.1", "values": {"formation energy": -0.689}, "minus_measured": {"formation energy": 0.049}}, {"method": "r²SCAN", "program": "our DFT code", "values": {"formation energy": -0.633, "cohesive energy": 5.41}, "minus_measured": {"formation energy": 0.105, "cohesive energy": -0.38}, "vCPU_hours": 1.1, "longest_run": "Our DFT code, r²SCAN single point (16 atoms, 96 k-points, spin-polarised, light settings): 2.1 min on 4 vCPUs (AMD EPYC)"}, {"method": "r²SCAN", "program": "VASP 6.6.1", "values": {"formation energy": -0.634, "cohesive energy": 5.39}, "minus_measured": {"formation energy": 0.104, "cohesive energy": -0.4}}, {"method": "r²SCAN", "program": "ABINIT 10.8.3", "values": {"formation energy": -0.632}, "minus_measured": {"formation energy": 0.106}}, {"method": "r²SCAN+D3", "program": "our DFT code", "values": {"formation energy": -0.665}, "minus_measured": {"formation energy": 0.073}, "vCPU_hours": 1.2, "longest_run": "Our DFT code, r²SCAN+D3 single point (16 atoms, 150 k-points, spin-polarised, light settings): 67 s on 4 vCPUs (AMD EPYC)"}, {"method": "r²SCAN+D4", "program": "our DFT code", "values": {"formation energy": -0.65}, "minus_measured": {"formation energy": 0.088}, "vCPU_hours": 1.2, "longest_run": "Our DFT code, r²SCAN+D4 single point (16 atoms, 96 k-points, spin-polarised, light settings): 3.0 min on 4 vCPUs (Intel Xeon)"}, {"method": "r²SCAN+rVV10", "program": "our DFT code", "values": {"formation energy": -0.668, "cohesive energy": 5.71}, "minus_measured": {"formation energy": 0.07, "cohesive energy": -0.08}, "vCPU_hours": 1.5, "longest_run": "Our DFT code, r²SCAN+rVV10 single point (32 atoms, 75 k-points, spin-polarised, light settings): 76 s on 16 vCPUs (AMD EPYC)", "notes_on_the_results": {"notes": ["Its formation energy is from ω-Zr (space group P6/mmm, lower in r²SCAN+rVV10 than its usual form) and grey Sn (space group Fd-3m)."]}}, {"method": "r²SCAN+rVV10, corrected for spin–orbit coupling", "program": "our DFT code", "structure_from": "r²SCAN+rVV10", "spin_orbit_shift_from": {"formation energy": "r²SCAN+rVV10+SOC in our DFT code", "cohesive energy": "r²SCAN+rVV10+SOC in our DFT code"}, "values": {"formation energy": -0.67}, "minus_measured": {"formation energy": 0.068}, "vCPU_hours": 0.27, "longest_run": "Our DFT code, r²SCAN+rVV10+SOC single point with density of states (16 atoms, 80 k-points, 640-point k-mesh for the density of states): 60 s on 16 vCPUs (AMD EPYC)", "notes_on_the_results": {"notes": ["Its formation energy is from ω-Zr (space group P6/mmm, lower in r²SCAN+rVV10 than its usual form) and grey Sn (space group Fd-3m)."]}}, {"method": "r²SCAN, corrected for spin–orbit coupling", "program": "our DFT code", "structure_from": "r²SCAN", "spin_orbit_shift_from": {"formation energy": "r²SCAN+SOC in our DFT code", "cohesive energy": "r²SCAN+SOC in our DFT code"}, "values": {"formation energy": -0.635}, "minus_measured": {"formation energy": 0.103}, "vCPU_hours": 0.24, "longest_run": "Our DFT code, r²SCAN+SOC single point with density of states (16 atoms, 80 k-points, 640-point k-mesh for the density of states): 54 s on 16 vCPUs (AMD EPYC)"}], "hybrid functionals": [{"method": "B3LYP", "program": "our DFT code", "values": {"formation energy": -0.505}, "minus_measured": {"formation energy": 0.233}, "vCPU_hours": 2.8, "longest_run": "Our DFT code, B3LYP relaxation (16 atoms, 45 k-points, 5 steps): 6.5 min on 16 vCPUs (AMD EPYC)"}, {"method": "HSE06", "program": "our DFT code", "values": {"formation energy": -0.675}, "minus_measured": {"formation energy": 0.063}, "vCPU_hours": 3.5, "longest_run": "Our DFT code, HSE06 relaxation (16 atoms, 45 k-points, 4 steps): 8.6 min on 16 vCPUs (AMD EPYC)"}, {"method": "HSE06", "program": "VASP 6.6.1", "values": {"formation energy": -0.678}, "minus_measured": {"formation energy": 0.06}}, {"method": "HSE06+D3", "program": "our DFT code", "values": {"formation energy": -0.769}, "minus_measured": {"formation energy": -0.031}, "vCPU_hours": 3.7, "longest_run": "Our DFT code, HSE06+D3 relaxation (16 atoms, 45 k-points, 5 steps): 8.4 min on 16 vCPUs (Intel Xeon)"}, {"method": "HSEsol", "program": "our DFT code", "values": {"formation energy": -0.714}, "minus_measured": {"formation energy": 0.024}, "vCPU_hours": 3.3, "longest_run": "Our DFT code, HSEsol relaxation (16 atoms, 45 k-points, 5 steps): 8.6 min on 16 vCPUs (Intel Xeon)"}, {"method": "PBE0", "program": "our DFT code", "values": {"formation energy": -0.682}, "minus_measured": {"formation energy": 0.056}, "vCPU_hours": 2.3, "longest_run": "Our DFT code, PBE0 relaxation (16 atoms, 45 k-points, 4 steps): 4.8 min on 16 vCPUs (AMD EPYC)"}, {"method": "r²SCAN0", "program": "our DFT code", "values": {"formation energy": -0.71}, "minus_measured": {"formation energy": 0.028}, "vCPU_hours": 3.3, "longest_run": "Our DFT code, r²SCAN0 relaxation (16 atoms, 45 k-points, 4 steps): 8.4 min on 16 vCPUs (Intel Xeon)"}, {"method": "r²SCANh", "program": "our DFT code", "values": {"formation energy": -0.668}, "minus_measured": {"formation energy": 0.07}, "vCPU_hours": 3.5, "longest_run": "Our DFT code, r²SCANh relaxation (16 atoms, 45 k-points, 4 steps): 9.2 min on 16 vCPUs (AMD EPYC)"}, {"method": "HSE06, corrected for spin–orbit coupling", "program": "our DFT code", "structure_from": "HSE06", "spin_orbit_shift_from": {"formation energy": "r²SCAN+SOC in our DFT code"}, "values": {"formation energy": -0.676}, "minus_measured": {"formation energy": 0.062}, "vCPU_hours": 0.12, "longest_run": "Our DFT code, r²SCAN+SOC single point with density of states (16 atoms, 80 k-points, 640-point k-mesh for the density of states): 28 s on 16 vCPUs (AMD EPYC)"}]}, "without_a_value": [{"methods": ["AM05 in VASP", "SCAN in VASP", "OFR2 in VASP"], "why": "It gave no result. The electrons did not reach self-consistency."}, {"methods": ["revTPSS in VASP"], "why": "Our set-up doesn't run it."}, {"methods": ["r²SCAN-L in VASP"], "why": "Our set-up doesn't run it."}, {"methods": ["AFQMC on cohesion, on r²SCAN in our DFT code"], "why": "Our set-up doesn't run it: As it's set up here, AFQMC walks closed shells at one k-point, so it takes only an insulator without moments, and this crystal isn't one."}, {"methods": ["diffusion Monte Carlo on cohesion, on r²SCAN in our DFT code"], "why": "Our set-up doesn't run it: As it's set up here, diffusion Monte Carlo takes only an insulator without moments, and this crystal isn't one."}, {"methods": ["the RPA on formation and cohesion, on r²SCAN in our DFT code"], "why": "It gave no result. It was stopped before it finished."}], "notes_on_the_results": {"notes_on_several_methods": [{"methods": ["r²SCAN", "r²SCAN, corrected for spin–orbit coupling"], "note": "Its formation energy is from ω-Zr (space group P6/mmm, lower in r²SCAN than its usual form) and grey Sn (space group Fd-3m)."}]}}